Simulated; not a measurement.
{"formula": "HfV2", "space_group": "Fd-3m", "property": "stiffness", "units": {"bulk modulus": "GPa", "hardness": "GPa"}, "notes": ["Crystals usually soften as they warm, so a modulus that is measured at room temperature tends to lie below the true one at 0 K.", "A hardness depends on the load, and on the sample's defects and grain size.", "The starting structure is a measured one from the Crystallography Open Database, with 6 atoms in the primitive cell.", "Each ground state has the lowest of a few collinear magnetic orders, which needn't be the real crystal's.", "A method without structure_from relaxed the crystal itself. Its time sums all of its runs on this crystal, with any search of magnetic orders. A method with structure_from starts from that ground state, whose runs its time leaves out, and so does one with relaxed_again_from, which then relaxes the crystal by its own method. Runs on elements and free atoms, which many crystals share, are mostly left out too. Machines differ, so like runs' times can differ severalfold. K-points are counted before symmetry."], "caution": "Some of these results are doubtful; see the notes after them.", "measured": [{"quantity": "bulk modulus", "value": 117, "source": "quoted by Keuter et al., Materials, 2020"}, {"quantity": "isotropic Poisson's ratio", "value": 0.37, "conditions": "at 300 K, by an ultrasonic technique", "source": "quoted by Foster, thesis, 2001"}, {"quantity": "hardness", "value": 4.3, "conditions": "a Vickers hardness, under 49 N, by indentation, on a polycrystal", "source": "Seropegin et al., Vestnik Moskovskogo Universiteta, Seriya 2: Khimiya, 1999"}], "calculated": {"the local density approximation": [{"method": "LDA", "program": "our DFT code", "structure_from": "LDA", "calculation": "small strains", "values": {"bulk modulus": 169, "isotropic Poisson's ratio": 0.473}, "minus_measured": {"bulk modulus": 52, "isotropic Poisson's ratio": 0.103}, "vCPU_hours": 0.22, "longest_run": "Our DFT code, LDA relaxation in a fixed cell for the elastic constants (6 atoms, 14×14×14 k-mesh, 3 steps): 25 s on 16 vCPUs (AMD EPYC)"}], "GGAs": [{"method": "AM05", "program": "VASP 6.6.1", "structure_from": "AM05", "calculation": "small strains", "values": {"bulk modulus": 154, "isotropic Poisson's ratio": 0.492}, "minus_measured": {"bulk modulus": 37, "isotropic Poisson's ratio": 0.122}, "notes_on_the_results": {"notes": ["The stiffness against the strain ε₆ is so near zero that a small error could make the crystal unstable."]}}, {"method": "PBEsol", "program": "our DFT code", "structure_from": "PBEsol", "calculation": "small strains", "values": {"bulk modulus": 156, "isotropic Poisson's ratio": 0.49}, "minus_measured": {"bulk modulus": 39, "isotropic Poisson's ratio": 0.12}, "vCPU_hours": 0.66, "longest_run": "Our DFT code, PBEsol relaxation in a fixed cell for the elastic constants (6 atoms, 13×13×13 k-mesh, 3 steps): 99 s on 16 vCPUs (Intel Xeon)"}, {"method": "revPBE", "program": "our DFT code", "structure_from": "revPBE", "calculation": "small strains", "magnetic_order_of_its_ground_state": "ferromagnetic, undecided", "values": {"bulk modulus": 128, "isotropic Poisson's ratio": 0.472}, "minus_measured": {"bulk modulus": 11, "isotropic Poisson's ratio": 0.102}, "vCPU_hours": 3.1, "longest_run": "Our DFT code, revPBE relaxation in a fixed cell for the elastic constants (6 atoms, 13×13×13 k-mesh, spin-polarised, 3 steps): 6.9 min on 4 vCPUs (Intel Xeon)", "notes_on_the_results": {"notes": ["The magnetic state is fragile: under strains of about 2%, at least one cell lost over half of its moment, doubled it or changed its pattern of moments."]}}], "GGAs with dispersion forces": [{"method": "optB86b-vdW", "program": "VASP 6.6.1", "structure_from": "optB86b-vdW", "calculation": "small strains", "values": {"bulk modulus": 153, "isotropic Poisson's ratio": 0.491}, "minus_measured": {"bulk modulus": 36, "isotropic Poisson's ratio": 0.121}}, {"method": "optB88-vdW", "program": "VASP 6.6.1", "structure_from": "optB88-vdW", "calculation": "small strains", "values": {"bulk modulus": 150, "isotropic Poisson's ratio": 0.49}, "minus_measured": {"bulk modulus": 33, "isotropic Poisson's ratio": 0.12}}, {"method": "PBE+D3", "program": "our DFT code", "structure_from": "PBE+D3", "calculation": "small strains", "values": {"bulk modulus": 155, "isotropic Poisson's ratio": 0.486}, "minus_measured": {"bulk modulus": 38, "isotropic Poisson's ratio": 0.116}, "vCPU_hours": 0.32, "longest_run": "Our DFT code, PBE+D3 relaxation in a fixed cell for the elastic constants (6 atoms, 13×13×13 k-mesh, 3 steps): 36 s on 16 vCPUs (AMD EPYC)"}, {"method": "rev-vdW-DF2", "program": "VASP 6.6.1", "structure_from": "rev-vdW-DF2", "calculation": "small strains", "values": {"bulk modulus": 152, "isotropic Poisson's ratio": 0.49}, "minus_measured": {"bulk modulus": 35, "isotropic Poisson's ratio": 0.12}}, {"method": "revPBE+D3", "program": "our DFT code", "structure_from": "revPBE+D3", "calculation": "small strains", "values": {"bulk modulus": 158, "isotropic Poisson's ratio": 0.478}, "minus_measured": {"bulk modulus": 41, "isotropic Poisson's ratio": 0.108}, "vCPU_hours": 0.49, "longest_run": "Our DFT code, revPBE+D3 relaxation in a fixed cell for the elastic constants (6 atoms, 14×14×14 k-mesh, 3 steps): 79 s on 16 vCPUs (Intel Xeon)"}, {"method": "vdW-DF-cx", "program": "VASP 6.6.1", "structure_from": "vdW-DF-cx", "calculation": "small strains", "values": {"bulk modulus": 155, "isotropic Poisson's ratio": 0.489}, "minus_measured": {"bulk modulus": 38, "isotropic Poisson's ratio": 0.119}}, {"method": "vdW-DF3-opt2", "program": "VASP 6.6.1", "structure_from": "vdW-DF3-opt2", "calculation": "small strains", "values": {"bulk modulus": 153, "isotropic Poisson's ratio": 0.488}, "minus_measured": {"bulk modulus": 36, "isotropic Poisson's ratio": 0.118}}], "meta-GGAs": [{"method": "LAK", "program": "VASP 6.6.1", "structure_from": "LAK", "calculation": "small strains", "magnetic_order_of_its_ground_state": "antiferromagnetic", "values": {"bulk modulus": 124, "isotropic Poisson's ratio": 0.316}, "minus_measured": {"bulk modulus": 7, "isotropic Poisson's ratio": -0.054}}, {"method": "r²SCAN", "program": "our DFT code", "structure_from": "r²SCAN", "calculation": "small strains", "magnetic_order_of_its_ground_state": "antiferromagnetic", "values": {"bulk modulus": 118, "isotropic Poisson's ratio": 0.365}, "minus_measured": {"bulk modulus": 1, "isotropic Poisson's ratio": -0.005}, "vCPU_hours": 17, "longest_run": "Our DFT code, r²SCAN relaxation in a fixed cell for the elastic constants (12 atoms, 1,690 k-points, spin-polarised, 6 steps): 24 min on 16 vCPUs (Intel Xeon)"}, {"method": "r²SCAN", "program": "VASP 6.6.1", "structure_from": "r²SCAN", "calculation": "small strains", "magnetic_order_of_its_ground_state": "antiferromagnetic", "values": {"bulk modulus": 119, "isotropic Poisson's ratio": 0.365}, "minus_measured": {"bulk modulus": 2, "isotropic Poisson's ratio": -0.005}}, {"method": "r²SCAN+D4", "program": "our DFT code", "structure_from": "r²SCAN+D4", "calculation": "small strains", "magnetic_order_of_its_ground_state": "antiferromagnetic", "values": {"bulk modulus": 119, "isotropic Poisson's ratio": 0.368}, "minus_measured": {"bulk modulus": 2, "isotropic Poisson's ratio": -0.002}, "vCPU_hours": 11, "longest_run": "Our DFT code, r²SCAN+D4 relaxation in a fixed cell for the elastic constants (12 atoms, 1,690 k-points, spin-polarised, 6 steps): 13 min on 16 vCPUs (AMD EPYC)"}, {"method": "r²SCAN+rVV10", "program": "our DFT code", "structure_from": "r²SCAN+rVV10", "calculation": "small strains", "magnetic_order_of_its_ground_state": "ferrimagnetic", "values": {"bulk modulus": 122, "isotropic Poisson's ratio": 0.381}, "minus_measured": {"bulk modulus": 5, "isotropic Poisson's ratio": 0.011}, "vCPU_hours": 36, "longest_run": "Our DFT code, r²SCAN+rVV10 relaxation in a fixed cell for the elastic constants (12 atoms, 1,690 k-points, spin-polarised, 8 steps): 38 min on 16 vCPUs (AMD EPYC)", "notes_on_the_results": {"notes": ["Its relaxed structure has space group I4_122, to within 0.1 Å.", "Its ground state is ferrimagnetic by opposed spins, unequal in size or number, on sites that are all alike in the starting structure."]}}, {"method": "SCAN, Hill's mean", "program": "VASP 6.6.1", "structure_from": "SCAN", "calculation": "small strains", "magnetic_order_of_its_ground_state": "antiferromagnetic", "values": {"bulk modulus": 113}, "minus_measured": {"bulk modulus": -4}}, {"method": "SCAN, Reuss's bound, as under hydrostatic pressure", "program": "VASP 6.6.1", "structure_from": "SCAN", "calculation": "small strains", "magnetic_order_of_its_ground_state": "antiferromagnetic", "values": {"bulk modulus": 105}, "minus_measured": {"bulk modulus": -12}}], "hybrid functionals": [{"method": "HSE06+D3", "program": "our DFT code", "structure_from": "HSE06+D3", "calculation": "small strains in HSE06", "magnetic_order_of_its_ground_state": "antiferromagnetic", "caution": "Some of these results are doubtful; see the notes after them.", "values": {"bulk modulus": 138, "isotropic Poisson's ratio": 0.287}, "minus_measured": {"bulk modulus": 21, "isotropic Poisson's ratio": -0.083}, "vCPU_hours": 49, "longest_run": "Our DFT code, r²SCAN+rVV10 relaxation in a fixed cell for the elastic constants (12 atoms, 1,089 k-points, spin-polarised, 6 steps): 21 min on 16 vCPUs (Intel Xeon)", "notes_on_the_results": {"notes": ["Our DFT code strained the relaxed crystal in HSE06+D3. Its largest moment is 1.57 μB. Its stresses are corrected for a coarse k-mesh by runs of r²SCAN+rVV10.", "The constants are rough, as the moments change abruptly under strain.", "With 32 k-points on the coarse mesh in place of 27, the bulk and shear moduli are 133 and 67.8 GPa, and single strains' stiffnesses move by up to 5%."]}}, {"method": "HSEsol", "program": "our DFT code", "structure_from": "HSEsol", "calculation": "small strains in a hybrid", "magnetic_order_of_its_ground_state": "antiferromagnetic", "caution": "Some of these results are doubtful; see the notes after them.", "values": {"bulk modulus": 131, "isotropic Poisson's ratio": 0.293}, "minus_measured": {"bulk modulus": 14, "isotropic Poisson's ratio": -0.077}, "vCPU_hours": 48, "longest_run": "Our DFT code, r²SCAN relaxation in a fixed cell for the elastic constants (12 atoms, 1,089 k-points, spin-polarised, 5 steps): 20 min on 16 vCPUs (Intel Xeon)", "notes_on_the_results": {"notes": ["Our DFT code strained the relaxed crystal in HSEsol. Its largest moment is 1.58 μB. Its stresses are corrected for a coarse k-mesh by runs of r²SCAN.", "The constants are rough, as the moments change abruptly under strain.", "With 32 k-points on the coarse mesh in place of 27, the bulk and shear moduli are 129 and 62.4 GPa, and single strains' stiffnesses move by up to 6%."]}}, {"method": "PBE0", "program": "our DFT code", "structure_from": "PBE0", "calculation": "small strains in a hybrid", "magnetic_order_of_its_ground_state": "antiferromagnetic", "notes": ["Our DFT code strained the relaxed crystal in PBE0. Its largest moment is 1.73 μB. Its stresses are corrected for a coarse k-mesh by runs of r²SCAN.", "With unscreened exchange a metal's shear constants may be further off."], "caution": "Some of these results are doubtful; see the notes after them.", "values": {"bulk modulus": 124, "isotropic Poisson's ratio": 0.261}, "minus_measured": {"bulk modulus": 7, "isotropic Poisson's ratio": -0.109}, "vCPU_hours": 50, "longest_run": "Our DFT code, PBE0 relaxation in a fixed cell for the elastic constants (12 atoms, 3×3×3 k-mesh, spin-polarised, 5 steps): 47 min on 16 vCPUs (AMD EPYC)", "notes_on_the_results": {"notes": ["With 32 k-points on the coarse mesh in place of 27, the bulk and shear moduli are 123 and 72.1 GPa, and single strains' stiffnesses move by up to 8%."]}}, {"method": "r²SCAN0", "program": "our DFT code", "structure_from": "r²SCAN0", "calculation": "small strains in a hybrid", "magnetic_order_of_its_ground_state": "antiferromagnetic", "notes": ["With unscreened exchange a metal's shear constants may be further off."], "caution": "Some of these results are doubtful; see the notes after them.", "values": {"bulk modulus": 119, "isotropic Poisson's ratio": 0.237}, "minus_measured": {"bulk modulus": 2, "isotropic Poisson's ratio": -0.133}, "vCPU_hours": 44, "longest_run": "Our DFT code, r²SCAN0 relaxation in a fixed cell for the elastic constants (12 atoms, 3×3×3 k-mesh, spin-polarised, 5 steps): 25 min on 16 vCPUs (AMD EPYC)", "notes_on_the_results": {"notes": ["Our DFT code strained the relaxed crystal in r²SCAN0. Its largest moment is 1.96 μB. Its stresses are corrected for a coarse k-mesh by runs of r²SCAN.", "With 32 k-points on the coarse mesh in place of 27, the bulk and shear moduli are 118 and 75.8 GPa, and single strains' stiffnesses move by up to 3%."]}}, {"method": "r²SCANh", "program": "our DFT code", "structure_from": "r²SCANh", "calculation": "small strains in a hybrid", "magnetic_order_of_its_ground_state": "antiferromagnetic", "notes": ["With unscreened exchange a metal's shear constants may be further off."], "caution": "Some of these results are doubtful; see the notes after them.", "values": {"bulk modulus": 123, "isotropic Poisson's ratio": 0.293}, "minus_measured": {"bulk modulus": 6, "isotropic Poisson's ratio": -0.077}, "vCPU_hours": 34, "longest_run": "Our DFT code, r²SCAN relaxation in a fixed cell for the elastic constants (12 atoms, 1,089 k-points, spin-polarised, 5 steps): 16 min on 16 vCPUs (AMD EPYC)", "notes_on_the_results": {"notes": ["Our DFT code strained the relaxed crystal in r²SCANh. Its largest moment is 1.60 μB. Its stresses are corrected for a coarse k-mesh by runs of r²SCAN.", "With 32 k-points on the coarse mesh in place of 27, the bulk and shear moduli are 122 and 59.4 GPa, and single strains' stiffnesses move by up to 4%."]}}]}, "without_a_value": [{"methods": ["small strains, on RPBE in our DFT code"], "why": "It ran, and gave no value of this that we count. Its report says: Stiffness: no reliable result. A strained cell lies 0.8 meV per atom higher than it would if its stress were linear in the strain, so the stresses give no reliable elastic constants. That can happen where a strain lets an open shell's orbitals or spins settle into another state, or where the crystal is near an instability."}, {"methods": ["small strains, on BLYP in our DFT code"], "why": "It ran, and gave no value of this that we count. Its report says: No moduli are given, since the strain ε₆ costs too little to tell whether the crystal is mechanically stable."}, {"methods": ["small strains, on BEEF-vdW in VASP", "small strains, on PBE in our DFT code"], "why": "It ran, and gave no value of this that we count. Its report says: The crystal is mechanically unstable, and has no moduli: a strain in the proportions ε₁ = ε₂ = −0.5, ε₃ = 1 lowers its energy."}, {"methods": ["small strains, on vdW-DF2 in VASP", "small strains, on rVV10 in VASP"], "why": "It ran, and gave no value of this that we count. Its report says: The crystal is mechanically unstable, and has no moduli: a strain in the proportions ε₁ = ε₂ = −0.5, ε₃ = 1 lowers its energy. That strain's stiffness is so near zero that a small error could reverse this."}, {"methods": ["small strains in HSE06, on HSE06 in our DFT code"], "why": "It ran, and gave no value of this that we count. Its report says: There are no reliable elastic constants in HSE06. A strained cell lies 10.1 meV per atom lower than it would if its stress were linear in the strain, so the stresses give no reliable elastic constants. That can happen where a strain lets an open shell's orbitals or spins settle into another state, or where the crystal is near an instability."}, {"methods": ["small strains, on PBE+U in our DFT code"], "why": "Our set-up doesn't run it: It has no ground state to start from. PBE+U's Hubbard U and elements' energies were fitted to oxides, and don't hold in an alloy."}, {"methods": ["small strains in a hybrid, on B3LYP in our DFT code"], "why": "It ran, and gave no value of this that we count. Its report says: There are no reliable elastic constants in B3LYP. A cell loses over half of its gap, as it does where the electrons end in another state."}, {"methods": ["small strains, on revTPSS in VASP"], "why": "It ran, and gave no value of this that we count. Its report says: Hill's mean would give a bulk modulus of 155 GPa and a shear modulus of 1.0 GPa. Those may be far off, and don't count as results, since the strain ε₆ costs too little to tell whether the crystal is mechanically stable."}, {"methods": ["small strains, on OFR2 in VASP"], "why": "Our set-up doesn't run it: It has no ground state to start from. The electrons settled in another state when the bands were calculated."}], "notes_on_the_results": {"notes_on_several_methods": [{"methods": ["LAK", "r²SCAN", "r²SCAN+D4", "SCAN, Hill's mean", "SCAN, Reuss's bound, as under hydrostatic pressure"], "note": "Its relaxed structure has space group I4_1/amd, to within 0.1 Å."}, {"methods": ["HSE06+D3", "HSEsol", "PBE0", "r²SCAN0", "r²SCANh"], "note": "Its relaxed structure has space group I4_1/amd."}, {"methods": ["HSEsol", "PBE0", "r²SCAN0", "r²SCANh"], "note": "r²SCAN has next to no gap there, so that correction is rough."}]}}